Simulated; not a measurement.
{"formula": "YPt3", "space_group": "Pm-3m", "property": "cell", "units": {"volume": "Å³ per atom", "a": "Å"}, "notes": ["The measured volume is a single paper's, mostly at room temperature, and other papers' can differ from it by 1 or 2%.", "A calculated cell leaves out zero-point and thermal expansion, unless its method names them.", "The starting structure is a measured one from the Crystallography Open Database, with 4 atoms in the primitive cell.", "A method without structure_from relaxed the crystal itself. Its time sums all of its runs on this crystal, with any search of magnetic orders. A method with structure_from starts from that ground state, whose runs its time leaves out, and so does one with relaxed_again_from, which then relaxes the crystal by its own method. Runs on elements and free atoms, which many crystals share, are mostly left out too. Machines differ, so like runs' times can differ severalfold. K-points are counted before symmetry."], "measured": [{"quantity": "volume", "value": 16.84, "conditions": "at an unlisted temperature", "source": "Erdmann and Keller, Journal of Solid State Chemistry 7, 40, 1973; COD 1537937"}, {"quantity": "a", "value": 4.069, "conditions": "at an unlisted temperature", "source": "Erdmann and Keller, Journal of Solid State Chemistry 7, 40, 1973; COD 1537937"}], "calculated": {"learned potentials": [{"method": "MACE-MPA-0 (a learned potential that was trained on PBE), at its own relaxed structure and not DFT's", "program": "UPET 0.3.1; MACE 0.3.16; ASE 3.30", "calculation": "a look by learned potentials", "values": {"volume": 17.77}, "minus_measured": {"volume": 0.93}, "vCPU_hours": 0.35, "longest_run": "The learned potentials MACE-MPA-0, PET-MAD, PET-OMat and PET-OMATPES, relaxation in each (36 atoms): 43 s on 4 vCPUs (AMD EPYC)", "time_is_shared_with": ["PET-MAD", "PET-OMATPES", "PET-OMat"]}, {"method": "PET-MAD (a learned potential that was trained on r²SCAN), at its own relaxed structure and not DFT's", "program": "UPET 0.3.1; MACE 0.3.16; ASE 3.30", "calculation": "a look by learned potentials", "values": {"volume": 17.31}, "minus_measured": {"volume": 0.47}, "vCPU_hours": 0.35, "longest_run": "The learned potentials MACE-MPA-0, PET-MAD, PET-OMat and PET-OMATPES, relaxation in each (36 atoms): 43 s on 4 vCPUs (AMD EPYC)", "time_is_shared_with": ["PET-OMATPES", "PET-OMat", "MACE-MPA-0"]}, {"method": "PET-OMat (a learned potential that was trained on PBE), at its own relaxed structure and not DFT's", "program": "UPET 0.3.1; MACE 0.3.16; ASE 3.30", "calculation": "a look by learned potentials", "values": {"volume": 17.48}, "minus_measured": {"volume": 0.64}, "vCPU_hours": 0.35, "longest_run": "The learned potentials MACE-MPA-0, PET-MAD, PET-OMat and PET-OMATPES, relaxation in each (36 atoms): 43 s on 4 vCPUs (AMD EPYC)", "time_is_shared_with": ["PET-MAD", "PET-OMATPES", "MACE-MPA-0"]}, {"method": "PET-OMATPES (a learned potential that was trained on r²SCAN), at its own relaxed structure and not DFT's", "program": "UPET 0.3.1; MACE 0.3.16; ASE 3.30", "calculation": "a look by learned potentials", "values": {"volume": 17.22}, "minus_measured": {"volume": 0.38}, "vCPU_hours": 0.35, "longest_run": "The learned potentials MACE-MPA-0, PET-MAD, PET-OMat and PET-OMATPES, relaxation in each (36 atoms): 43 s on 4 vCPUs (AMD EPYC)", "time_is_shared_with": ["PET-MAD", "PET-OMat", "MACE-MPA-0"]}], "the local density approximation": [{"method": "LDA", "program": "our DFT code", "values": {"volume": 16.39, "a": 4.033}, "minus_measured": {"volume": -0.45, "a": -0.036}, "volume_above_measured_percent": -2.7, "vCPU_hours": 0.057, "longest_run": "Our DFT code, LDA relaxation (4 atoms, 3,456 k-points, 5 steps): 15 s on 4 vCPUs (AMD EPYC)"}], "GGAs": [{"method": "BLYP", "program": "our DFT code", "values": {"volume": 18.61, "a": 4.207}, "minus_measured": {"volume": 1.77, "a": 0.138}, "volume_above_measured_percent": 10.5, "vCPU_hours": 0.12, "longest_run": "Our DFT code, BLYP single point (8 atoms, 216 k-points, spin-polarised, light settings): 14 s on 4 vCPUs (AMD EPYC)"}, {"method": "PBE", "program": "VASP 6.6.1", "values": {"volume": 17.52, "a": 4.123}, "minus_measured": {"volume": 0.68, "a": 0.054}, "volume_above_measured_percent": 4.0}, {"method": "PBE", "program": "our DFT code", "values": {"volume": 17.52, "a": 4.123}, "minus_measured": {"volume": 0.68, "a": 0.054}, "volume_above_measured_percent": 4.0, "vCPU_hours": 0.048, "longest_run": "Our DFT code, PBE relaxation (4 atoms, 3,456 k-points, 4 steps): 14 s on 4 vCPUs (AMD EPYC)"}, {"method": "PBEsol", "program": "our DFT code", "values": {"volume": 16.76, "a": 4.063}, "minus_measured": {"volume": -0.08, "a": -0.006}, "volume_above_measured_percent": -0.5, "vCPU_hours": 0.058, "longest_run": "Our DFT code, PBEsol relaxation (4 atoms, 3,456 k-points, 4 steps): 18 s on 4 vCPUs (AMD EPYC)"}, {"method": "PBEsol", "program": "VASP 6.6.1", "values": {"volume": 16.76, "a": 4.063}, "minus_measured": {"volume": -0.08, "a": -0.006}, "volume_above_measured_percent": -0.5}, {"method": "revPBE", "program": "our DFT code", "values": {"volume": 17.79, "a": 4.144}, "minus_measured": {"volume": 0.95, "a": 0.075}, "volume_above_measured_percent": 5.6, "vCPU_hours": 0.059, "longest_run": "Our DFT code, revPBE relaxation (4 atoms, 3,456 k-points, 5 steps): 17 s on 4 vCPUs (AMD EPYC)"}, {"method": "RPBE", "program": "our DFT code", "values": {"volume": 17.9, "a": 4.153}, "minus_measured": {"volume": 1.06, "a": 0.084}, "volume_above_measured_percent": 6.3, "vCPU_hours": 0.057, "longest_run": "Our DFT code, RPBE relaxation (4 atoms, 3,456 k-points, 5 steps): 16 s on 4 vCPUs (AMD EPYC)"}], "GGAs with dispersion forces": [{"method": "BEEF-vdW", "program": "VASP 6.6.1", "values": {"volume": 17.9, "a": 4.152}, "minus_measured": {"volume": 1.06, "a": 0.083}, "volume_above_measured_percent": 6.3}, {"method": "optB86b-vdW", "program": "VASP 6.6.1", "values": {"volume": 17.16, "a": 4.095}, "minus_measured": {"volume": 0.32, "a": 0.026}, "volume_above_measured_percent": 1.9}, {"method": "PBE+D3", "program": "our DFT code", "values": {"volume": 16.89, "a": 4.073}, "minus_measured": {"volume": 0.05, "a": 0.004}, "volume_above_measured_percent": 0.3, "vCPU_hours": 0.05, "longest_run": "Our DFT code, PBE+D3 relaxation (4 atoms, 3,456 k-points, 4 steps): 14 s on 4 vCPUs (AMD EPYC)"}, {"method": "rev-vdW-DF2", "program": "VASP 6.6.1", "values": {"volume": 17.21, "a": 4.098}, "minus_measured": {"volume": 0.37, "a": 0.029}, "volume_above_measured_percent": 2.2}, {"method": "revPBE+D3", "program": "our DFT code", "values": {"volume": 16.61, "a": 4.05}, "minus_measured": {"volume": -0.23, "a": -0.019}, "volume_above_measured_percent": -1.4, "vCPU_hours": 0.051, "longest_run": "Our DFT code, revPBE+D3 relaxation (4 atoms, 3,456 k-points, 4 steps): 17 s on 4 vCPUs (AMD EPYC)"}, {"method": "rVV10", "program": "VASP 6.6.1", "values": {"volume": 18.1, "a": 4.168}, "minus_measured": {"volume": 1.26, "a": 0.099}, "volume_above_measured_percent": 7.5}, {"method": "vdW-DF-cx", "program": "VASP 6.6.1", "values": {"volume": 16.9, "a": 4.073}, "minus_measured": {"volume": 0.06, "a": 0.004}, "volume_above_measured_percent": 0.3}, {"method": "vdW-DF2", "program": "VASP 6.6.1", "values": {"volume": 19.37, "a": 4.263}, "minus_measured": {"volume": 2.53, "a": 0.194}, "volume_above_measured_percent": 15.0}, {"method": "vdW-DF3-opt2", "program": "VASP 6.6.1", "values": {"volume": 17.15, "a": 4.094}, "minus_measured": {"volume": 0.31, "a": 0.025}, "volume_above_measured_percent": 1.8}], "meta-GGAs": [{"method": "LAK", "program": "VASP 6.6.1", "values": {"volume": 18.07, "a": 4.165}, "minus_measured": {"volume": 1.23, "a": 0.096}, "volume_above_measured_percent": 7.3}, {"method": "MS2", "program": "VASP 6.6.1", "values": {"volume": 16.79, "a": 4.065}, "minus_measured": {"volume": -0.05, "a": -0.004}, "volume_above_measured_percent": -0.3}, {"method": "revTPSS", "program": "VASP 6.6.1", "values": {"volume": 16.83, "a": 4.068}, "minus_measured": {"volume": -0.01, "a": -0.001}, "volume_above_measured_percent": -0.1}, {"method": "r²SCAN", "program": "our DFT code", "values": {"volume": 17.19, "a": 4.096}, "minus_measured": {"volume": 0.35, "a": 0.027}, "volume_above_measured_percent": 2.0, "vCPU_hours": 0.058, "longest_run": "Our DFT code, r²SCAN relaxation (4 atoms, 3,456 k-points, 4 steps): 10 s on 4 vCPUs (Intel Xeon 6975P-C)"}, {"method": "r²SCAN", "program": "VASP 6.6.1", "values": {"volume": 17.19, "a": 4.097}, "minus_measured": {"volume": 0.35, "a": 0.028}, "volume_above_measured_percent": 2.1}, {"method": "r²SCAN", "program": "ABINIT 10.8.3", "values": {"volume": 17.23, "a": 4.1}, "minus_measured": {"volume": 0.39, "a": 0.031}, "volume_above_measured_percent": 2.3}, {"method": "r²SCAN+D3", "program": "our DFT code", "values": {"volume": 16.91, "a": 4.075}, "minus_measured": {"volume": 0.07, "a": 0.006}, "volume_above_measured_percent": 0.4, "vCPU_hours": 0.062, "longest_run": "Our DFT code, r²SCAN+D3 relaxation (4 atoms, 3,456 k-points, 5 steps): 18 s on 4 vCPUs (AMD EPYC)"}, {"method": "r²SCAN+D4", "program": "our DFT code", "values": {"volume": 17.03, "a": 4.084}, "minus_measured": {"volume": 0.19, "a": 0.015}, "volume_above_measured_percent": 1.1, "vCPU_hours": 0.058, "longest_run": "Our DFT code, r²SCAN+D4 relaxation (4 atoms, 3,456 k-points, 5 steps): 21 s on 4 vCPUs (AMD EPYC)"}, {"method": "r²SCAN+rVV10", "program": "our DFT code", "values": {"volume": 16.96, "a": 4.079}, "minus_measured": {"volume": 0.12, "a": 0.01}, "volume_above_measured_percent": 0.7, "vCPU_hours": 0.082, "longest_run": "Our DFT code, r²SCAN+rVV10 single point with band energies (4 atoms, 686 k-points, bands at 140 k-points): 9 s on 4 vCPUs (AMD EPYC)"}, {"method": "SCAN", "program": "VASP 6.6.1", "values": {"volume": 16.78, "a": 4.064}, "minus_measured": {"volume": -0.06, "a": -0.005}, "volume_above_measured_percent": -0.4}], "hybrid functionals": [{"method": "B3LYP", "program": "our DFT code", "values": {"volume": 18.04, "a": 4.163}, "minus_measured": {"volume": 1.2, "a": 0.094}, "volume_above_measured_percent": 7.1, "vCPU_hours": 1.7, "longest_run": "Our DFT code, B3LYP relaxation (4 atoms, 500 k-points, 6 steps): 4.0 min on 16 vCPUs (Intel Xeon)"}, {"method": "HSE06", "program": "our DFT code", "values": {"volume": 17.06, "a": 4.087}, "minus_measured": {"volume": 0.22, "a": 0.018}, "volume_above_measured_percent": 1.3, "vCPU_hours": 1.9, "longest_run": "Our DFT code, HSE06 relaxation (4 atoms, 500 k-points, 4 steps): 3.4 min on 16 vCPUs (Intel Xeon)"}, {"method": "HSE06", "program": "VASP 6.6.1", "values": {"volume": 17.06, "a": 4.086}, "minus_measured": {"volume": 0.22, "a": 0.017}, "volume_above_measured_percent": 1.3}, {"method": "HSE06+D3", "program": "our DFT code", "values": {"volume": 16.24, "a": 4.02}, "minus_measured": {"volume": -0.6, "a": -0.049}, "volume_above_measured_percent": -3.5, "vCPU_hours": 1.6, "longest_run": "Our DFT code, HSE06+D3 relaxation (4 atoms, 500 k-points, 6 steps): 2.9 min on 16 vCPUs (Intel Xeon)"}, {"method": "HSEsol", "program": "our DFT code", "values": {"volume": 16.59, "a": 4.049}, "minus_measured": {"volume": -0.25, "a": -0.02}, "volume_above_measured_percent": -1.5, "vCPU_hours": 1.1, "longest_run": "Our DFT code, HSEsol relaxation (4 atoms, 500 k-points, 5 steps): 1.7 min on 16 vCPUs (AMD EPYC)"}, {"method": "PBE0", "program": "our DFT code", "values": {"volume": 17.08, "a": 4.088}, "minus_measured": {"volume": 0.24, "a": 0.019}, "volume_above_measured_percent": 1.4, "vCPU_hours": 2.0, "longest_run": "Our DFT code, PBE0 relaxation (4 atoms, 500 k-points, 5 steps): 3.5 min on 16 vCPUs (AMD EPYC)"}, {"method": "r²SCAN0", "program": "our DFT code", "values": {"volume": 16.92, "a": 4.075}, "minus_measured": {"volume": 0.08, "a": 0.006}, "volume_above_measured_percent": 0.5, "vCPU_hours": 1.4, "longest_run": "Our DFT code, r²SCAN0 relaxation (4 atoms, 500 k-points, 5 steps): 1.8 min on 16 vCPUs (AMD EPYC)"}, {"method": "r²SCANh", "program": "our DFT code", "values": {"volume": 17.07, "a": 4.087}, "minus_measured": {"volume": 0.23, "a": 0.018}, "volume_above_measured_percent": 1.4, "vCPU_hours": 0.75, "longest_run": "Our DFT code, r²SCANh relaxation (4 atoms, 500 k-points, 4 steps): 59 s on 16 vCPUs (AMD EPYC)"}]}, "without_a_value": [{"methods": ["AM05 in VASP"], "why": "Our set-up doesn't run it."}, {"methods": ["optB88-vdW in VASP"], "why": "Our set-up doesn't run it."}, {"methods": ["r²SCAN-L in VASP"], "why": "Our set-up doesn't run it."}, {"methods": ["OFR2 in VASP"], "why": "Our set-up doesn't run it."}]}